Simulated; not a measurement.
{"formula": "Ti3Ir", "space_group": "Pm-3n", "property": "sound and Debye temperature", "units": {"Debye temperature": "K"}, "notes": ["The starting structure is a measured one from the Crystallography Open Database, with 8 atoms in the primitive cell.", "A method without structure_from relaxed the crystal itself. Its time sums all of its runs on this crystal, with any search of magnetic orders. A method with structure_from starts from that ground state, whose runs its time leaves out, and so does one with relaxed_again_from, which then relaxes the crystal by its own method. Runs on elements and free atoms, which many crystals share, are mostly left out too. Machines differ, so like runs' times can differ severalfold. K-points are counted before symmetry."], "measured": [{"quantity": "Debye temperature", "value": 239, "conditions": "from the heat capacity, on a polycrystal", "source": "Mandal et al., arXiv:2011.02350, 2020"}], "calculated": {"the local density approximation": [{"method": "LDA, from the elastic constants", "program": "our DFT code", "structure_from": "LDA", "calculation": "Christoffel's equation for sound", "values": {"Debye temperature": 153}, "minus_measured": {"Debye temperature": -86}, "vCPU_hours": 0.29, "longest_run": "Our DFT code, LDA relaxation in a fixed cell for the elastic constants (8 atoms, 14×14×14 k-mesh, 5 steps): 30 s on 16 vCPUs (AMD EPYC)"}], "GGAs": [{"method": "AM05, from the elastic constants", "program": "VASP 6.6.1", "structure_from": "AM05", "calculation": "Christoffel's equation for sound", "values": {"Debye temperature": 167}, "minus_measured": {"Debye temperature": -72}}, {"method": "PBEsol, from the elastic constants", "program": "our DFT code", "structure_from": "PBEsol", "calculation": "Christoffel's equation for sound", "values": {"Debye temperature": 158}, "minus_measured": {"Debye temperature": -81}, "vCPU_hours": 0.54, "longest_run": "Our DFT code, PBEsol relaxation in a fixed cell for the elastic constants (8 atoms, 14×14×14 k-mesh, 5 steps): 76 s on 16 vCPUs (Intel Xeon)"}], "GGAs with dispersion forces": [{"method": "PBE+D3, from the elastic constants", "program": "our DFT code", "structure_from": "PBE+D3", "calculation": "Christoffel's equation for sound", "values": {"Debye temperature": 197}, "minus_measured": {"Debye temperature": -42}, "vCPU_hours": 0.3, "longest_run": "Our DFT code, PBE+D3 relaxation in a fixed cell for the elastic constants (8 atoms, 14×14×14 k-mesh, 6 steps): 46 s on 16 vCPUs (AMD EPYC)"}, {"method": "revPBE+D3, from the elastic constants", "program": "our DFT code", "structure_from": "revPBE+D3", "calculation": "Christoffel's equation for sound", "values": {"Debye temperature": 230}, "minus_measured": {"Debye temperature": -9}, "vCPU_hours": 0.28, "longest_run": "Our DFT code, revPBE+D3 relaxation in a fixed cell for the elastic constants (8 atoms, 14×14×14 k-mesh, 5 steps): 33 s on 16 vCPUs (AMD EPYC)"}, {"method": "rVV10, from the elastic constants", "program": "VASP 6.6.1", "structure_from": "rVV10", "calculation": "Christoffel's equation for sound", "values": {"Debye temperature": 172}, "minus_measured": {"Debye temperature": -67}}, {"method": "vdW-DF-cx, from the elastic constants", "program": "VASP 6.6.1", "structure_from": "vdW-DF-cx", "calculation": "Christoffel's equation for sound", "values": {"Debye temperature": 153}, "minus_measured": {"Debye temperature": -86}}], "meta-GGAs": [{"method": "revTPSS, from the elastic constants", "program": "VASP 6.6.1", "structure_from": "revTPSS", "calculation": "Christoffel's equation for sound", "values": {"Debye temperature": 178}, "minus_measured": {"Debye temperature": -61}}]}, "without_a_value": [{"methods": ["small strains in HSE06, on HSE06 in our DFT code", "small strains in HSE06, on HSE06+D3 in our DFT code", "small strains in a hybrid, on HSEsol in our DFT code", "small strains in a hybrid, on r²SCANh in our DFT code", "small strains in a hybrid, on r²SCAN0 in our DFT code"], "why": "It gave no result. The electrons did not reach self-consistency."}, {"methods": ["small strains in a hybrid, on PBE0 in our DFT code"], "why": "It ran, and gave no value of this that we count. Its report says: There are no reliable elastic constants in PBE0. A strained cell lies 3.3 meV per atom lower than it would if its stress were linear in the strain, so the stresses give no reliable elastic constants. That can happen where a strain lets an open shell's orbitals or spins settle into another state, or where the crystal is near an instability."}, {"methods": ["small strains in a hybrid, on B3LYP in our DFT code"], "why": "It ran, and gave no value of this that we count. Its report says: There are no reliable elastic constants in B3LYP. A strained cell lies 1.4 meV per atom lower than it would if its stress were linear in the strain, so the stresses give no reliable elastic constants. That can happen where a strain lets an open shell's orbitals or spins settle into another state, or where the crystal is near an instability."}, {"methods": ["Christoffel's equation for sound, on r²SCAN in our DFT code"], "why": "It ran, and gave no value of this that we count. Its report says: Sound, from the elastic constants by our DFT code's r²SCAN: not settled. A strained cell lies 0.7 meV per atom lower than it would if its stress were linear in the strain, so the stresses give no reliable elastic constants. That can happen where a strain lets an open shell's orbitals or spins settle into another state, or where the crystal is near an instability."}, {"methods": ["Christoffel's equation for sound, on RPBE in our DFT code"], "why": "It ran, and gave no value of this that we count. Its report says: Sound, from the elastic constants by our DFT code's RPBE: not settled. Two cells with opposite strains lie on average 1.08 meV per atom lower than they would if their stress were linear in the strain, so the stresses give no reliable elastic constants. That happens where a strain of that size tips the atoms towards another arrangement."}, {"methods": ["Christoffel's equation for sound, on revPBE in our DFT code"], "why": "It ran, and gave no value of this that we count. Its report says: Sound, from the elastic constants by our DFT code's revPBE: not settled. Two cells with opposite strains lie on average 1.04 meV per atom lower than they would if their stress were linear in the strain, so the stresses give no reliable elastic constants. That happens where a strain of that size tips the atoms towards another arrangement."}, {"methods": ["Christoffel's equation for sound, on BLYP in our DFT code"], "why": "It ran, and gave no value of this that we count. Its report says: Sound, from the elastic constants by our DFT code's BLYP: not settled. Two cells with opposite strains lie on average 1.68 meV per atom lower than they would if their stress were linear in the strain, so the stresses give no reliable elastic constants. That happens where a strain of that size tips the atoms towards another arrangement."}, {"methods": ["Christoffel's equation for sound, on r²SCAN+rVV10 in our DFT code"], "why": "It ran, and gave no value of this that we count. Its report says: Sound, from the elastic constants by our DFT code's r²SCAN+rVV10: not settled. A strained cell lies 0.7 meV per atom lower than it would if its stress were linear in the strain, so the stresses give no reliable elastic constants. That can happen where a strain lets an open shell's orbitals or spins settle into another state, or where the crystal is near an instability."}, {"methods": ["Christoffel's equation for sound, on r²SCAN+D3 in our DFT code"], "why": "It ran, and gave no value of this that we count. Its report says: Sound, from the elastic constants by our DFT code's r²SCAN+D3: not settled. A strained cell lies 0.6 meV per atom lower than it would if its stress were linear in the strain, so the stresses give no reliable elastic constants. That can happen where a strain lets an open shell's orbitals or spins settle into another state, or where the crystal is near an instability."}, {"methods": ["Christoffel's equation for sound, on r²SCAN+D4 in our DFT code"], "why": "It ran, and gave no value of this that we count. Its report says: Sound, from the elastic constants by our DFT code's r²SCAN+D4: not settled. A strained cell lies 0.7 meV per atom lower than it would if its stress were linear in the strain, so the stresses give no reliable elastic constants. That can happen where a strain lets an open shell's orbitals or spins settle into another state, or where the crystal is near an instability."}, {"methods": ["Christoffel's equation for sound, on BEEF-vdW in VASP"], "why": "It ran, and gave no value of this that we count. Its report says: Sound, from the elastic constants by VASP's BEEF-vdW: not settled. Two cells with opposite strains lie on average 0.92 meV per atom lower than they would if their stress were linear in the strain, so the stresses give no reliable elastic constants. That happens where a strain of that size tips the atoms towards another arrangement."}, {"methods": ["Christoffel's equation for sound, on vdW-DF2 in VASP"], "why": "It ran, and gave no value of this that we count. Its report says: Sound, from the elastic constants by VASP's vdW-DF2: not settled. Two cells with opposite strains lie on average 1.45 meV per atom lower than they would if their stress were linear in the strain, so the stresses give no reliable elastic constants. That happens where a strain of that size tips the atoms towards another arrangement."}, {"methods": ["Christoffel's equation for sound, on rev-vdW-DF2 in VASP"], "why": "It ran, and gave no value of this that we count. Its report says: Sound, from the elastic constants by VASP's rev-vdW-DF2: not settled. Two cells with opposite strains lie on average 0.92 meV per atom lower than they would if their stress were linear in the strain, so the stresses give no reliable elastic constants. That happens where a strain of that size tips the atoms towards another arrangement."}, {"methods": ["Christoffel's equation for sound, on optB86b-vdW in VASP"], "why": "It ran, and gave no value of this that we count. Its report says: Sound, from the elastic constants by VASP's optB86b-vdW: not settled. Two cells with opposite strains lie on average 0.88 meV per atom lower than they would if their stress were linear in the strain, so the stresses give no reliable elastic constants. That happens where a strain of that size tips the atoms towards another arrangement."}, {"methods": ["Christoffel's equation for sound, on optB88-vdW in VASP"], "why": "It ran, and gave no value of this that we count. Its report says: Sound, from the elastic constants by VASP's optB88-vdW: not settled. Two cells with opposite strains lie on average 1.08 meV per atom lower than they would if their stress were linear in the strain, so the stresses give no reliable elastic constants. That happens where a strain of that size tips the atoms towards another arrangement."}, {"methods": ["Christoffel's equation for sound, on vdW-DF3-opt2 in VASP"], "why": "It ran, and gave no value of this that we count. Its report says: Sound, from the elastic constants by VASP's vdW-DF3-opt2: not settled. Two cells with opposite strains lie on average 0.90 meV per atom lower than they would if their stress were linear in the strain, so the stresses give no reliable elastic constants. That happens where a strain of that size tips the atoms towards another arrangement."}, {"methods": ["Christoffel's equation for sound, on LAK in VASP"], "why": "It ran, and gave no value of this that we count. Its report says: Sound, from the elastic constants by VASP's LAK: not settled. A strained cell lies 1.3 meV per atom lower than it would if its stress were linear in the strain, so the stresses give no reliable elastic constants. That can happen where a strain lets an open shell's orbitals or spins settle into another state, or where the crystal is near an instability."}, {"methods": ["Christoffel's equation for sound, on r²SCAN in VASP"], "why": "It ran, and gave no value of this that we count. Its report says: Sound, from the elastic constants by VASP's r²SCAN: not settled. A strained cell lies 1.0 meV per atom lower than it would if its stress were linear in the strain, so the stresses give no reliable elastic constants. That can happen where a strain lets an open shell's orbitals or spins settle into another state, or where the crystal is near an instability."}, {"methods": ["Christoffel's equation for sound, on PBE in our DFT code"], "why": "It ran, and gave no value of this that we count. Its report says: Sound, from the elastic constants by our DFT code's PBE: not settled. Two cells with opposite strains lie on average 0.94 meV per atom lower than they would if their stress were linear in the strain, so the stresses give no reliable elastic constants. That happens where a strain of that size tips the atoms towards another arrangement."}, {"methods": ["Christoffel's equation for sound, on SCAN in VASP"], "why": "It ran, and gave no value of this that we count. Its report says: Sound, from the elastic constants by VASP's SCAN: not settled. A strained cell lies 0.8 meV per atom lower than it would if its stress were linear in the strain, so the stresses give no reliable elastic constants. That can happen where a strain lets an open shell's orbitals or spins settle into another state, or where the crystal is near an instability."}, {"methods": ["Christoffel's equation for sound, on MS2 in VASP"], "why": "It ran, and gave no value of this that we count. Its report says: Sound, from the elastic constants by VASP's MS2: not settled. A strained cell lies 1.4 meV per atom lower than it would if its stress were linear in the strain, so the stresses give no reliable elastic constants. That can happen where a strain lets an open shell's orbitals or spins settle into another state, or where the crystal is near an instability."}, {"methods": ["Christoffel's equation for sound, on OFR2 in VASP"], "why": "Our set-up doesn't run it: It has no ground state to start from. The electrons settled in another state when the bands were calculated."}]}